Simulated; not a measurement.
{"formula": "NbNi3", "space_group": "Pmmn", "property": "cell", "units": {"volume": "Å³ per atom", "a": "Å", "b": "Å", "c": "Å"}, "notes": ["The measured volume is a single paper's, mostly at room temperature, and other papers' can differ from it by 1 or 2%.", "A calculated cell leaves out zero-point and thermal expansion, unless its method names them.", "The starting structure is a measured one from the Crystallography Open Database, with 8 atoms in the primitive cell.", "A method without structure_from relaxed the crystal itself. Its time sums all of its runs on this crystal, with any search of magnetic orders. A method with structure_from starts from that ground state, whose runs its time leaves out, and so does one with relaxed_again_from, which then relaxes the crystal by its own method. Runs on elements and free atoms, which many crystals share, are mostly left out too. Machines differ, so like runs' times can differ severalfold. K-points are counted before symmetry."], "measured": [{"quantity": "volume", "value": 12.32, "conditions": "at an unlisted temperature", "source": "Zhurnal Neorganicheskoi Khimii 3, 1626, 1958; COD 1522733"}, {"quantity": "a", "value": 4.25, "conditions": "at an unlisted temperature", "source": "Zhurnal Neorganicheskoi Khimii 3, 1626, 1958; COD 1522733"}, {"quantity": "b", "value": 5.11, "conditions": "at an unlisted temperature", "source": "Zhurnal Neorganicheskoi Khimii 3, 1626, 1958; COD 1522733"}, {"quantity": "c", "value": 4.54, "conditions": "at an unlisted temperature", "source": "Zhurnal Neorganicheskoi Khimii 3, 1626, 1958; COD 1522733"}], "calculated": {"learned potentials": [{"method": "MACE-MPA-0 (a learned potential that was trained on PBE), at its own relaxed structure and not DFT's", "program": "UPET 0.3.1; MACE 0.3.16; ASE 3.30", "calculation": "a look by learned potentials", "values": {"volume": 12.46}, "minus_measured": {"volume": 0.14}, "vCPU_hours": 0.34, "longest_run": "The learned potentials MACE-MPA-0, PET-MAD, PET-OMat and PET-OMATPES, relaxation in each (10 atoms): 31 s on 4 vCPUs (Intel Xeon)", "time_is_shared_with": ["PET-OMATPES", "PET-OMat"]}, {"method": "PET-OMat (a learned potential that was trained on PBE), at its own relaxed structure and not DFT's", "program": "UPET 0.3.1; MACE 0.3.16; ASE 3.30", "calculation": "a look by learned potentials", "values": {"volume": 12.36}, "minus_measured": {"volume": 0.04}, "vCPU_hours": 0.34, "longest_run": "The learned potentials MACE-MPA-0, PET-MAD, PET-OMat and PET-OMATPES, relaxation in each (10 atoms): 31 s on 4 vCPUs (Intel Xeon)", "time_is_shared_with": ["PET-OMATPES", "MACE-MPA-0"]}, {"method": "PET-OMATPES (a learned potential that was trained on r²SCAN), at its own relaxed structure and not DFT's", "program": "UPET 0.3.1; MACE 0.3.16; ASE 3.30", "calculation": "a look by learned potentials", "values": {"volume": 12.14}, "minus_measured": {"volume": -0.18}, "vCPU_hours": 0.34, "longest_run": "The learned potentials MACE-MPA-0, PET-MAD, PET-OMat and PET-OMATPES, relaxation in each (10 atoms): 31 s on 4 vCPUs (Intel Xeon)", "time_is_shared_with": ["PET-OMat", "MACE-MPA-0"]}], "the local density approximation": [{"method": "LDA", "program": "our DFT code", "values": {"volume": 11.57, "a": 4.158, "b": 4.998, "c": 4.455}, "minus_measured": {"volume": -0.75, "a": -0.092, "b": -0.112, "c": -0.085}, "volume_above_measured_percent": -6.1, "vCPU_hours": 0.14, "longest_run": "Our DFT code, LDA single point with band energies (8 atoms, 490 k-points, bands at 380 k-points): 38 s on 4 vCPUs (Intel Xeon)"}], "GGAs": [{"method": "AM05", "program": "VASP 6.6.1", "values": {"volume": 11.86, "a": 4.191, "b": 5.042, "c": 4.491}, "minus_measured": {"volume": -0.46, "a": -0.059, "b": -0.068, "c": -0.049}, "volume_above_measured_percent": -3.7}, {"method": "BLYP", "program": "our DFT code", "values": {"volume": 12.95, "a": 4.328, "b": 5.188, "c": 4.615}, "minus_measured": {"volume": 0.63, "a": 0.078, "b": 0.078, "c": 0.075}, "volume_above_measured_percent": 5.1, "vCPU_hours": 0.13, "longest_run": "Our DFT code, BLYP relaxation (8 atoms, 420 k-points, 6 steps): 31 s on 4 vCPUs (Intel Xeon)"}, {"method": "PBE", "program": "VASP 6.6.1", "values": {"volume": 12.41, "a": 4.256, "b": 5.119, "c": 4.556}, "minus_measured": {"volume": 0.09, "a": 0.006, "b": 0.009, "c": 0.016}, "volume_above_measured_percent": 0.7}, {"method": "PBE", "program": "our DFT code", "values": {"volume": 12.4, "a": 4.254, "b": 5.117, "c": 4.555}, "minus_measured": {"volume": 0.08, "a": 0.004, "b": 0.007, "c": 0.015}, "volume_above_measured_percent": 0.6, "vCPU_hours": 0.11, "longest_run": "Our DFT code, PBE single point (8 atoms, 864 k-points): 22 s on 4 vCPUs (Intel Xeon)"}, {"method": "PBEsol", "program": "our DFT code", "values": {"volume": 11.9, "a": 4.195, "b": 5.048, "c": 4.496}, "minus_measured": {"volume": -0.42, "a": -0.055, "b": -0.062, "c": -0.044}, "volume_above_measured_percent": -3.4, "vCPU_hours": 0.11, "longest_run": "Our DFT code, PBEsol relaxation (8 atoms, 420 k-points, 6 steps): 29 s on 4 vCPUs (Intel Xeon)"}, {"method": "PBEsol", "program": "VASP 6.6.1", "values": {"volume": 11.91, "a": 4.198, "b": 5.049, "c": 4.497}, "minus_measured": {"volume": -0.41, "a": -0.052, "b": -0.061, "c": -0.043}, "volume_above_measured_percent": -3.3}, {"method": "revPBE", "program": "our DFT code", "values": {"volume": 12.6, "a": 4.278, "b": 5.146, "c": 4.579}, "minus_measured": {"volume": 0.28, "a": 0.028, "b": 0.036, "c": 0.039}, "volume_above_measured_percent": 2.2, "vCPU_hours": 0.093, "longest_run": "Our DFT code, revPBE relaxation (8 atoms, 420 k-points, 6 steps): 26 s on 4 vCPUs (Intel Xeon)"}, {"method": "RPBE", "program": "our DFT code", "values": {"volume": 12.68, "a": 4.287, "b": 5.158, "c": 4.588}, "minus_measured": {"volume": 0.36, "a": 0.037, "b": 0.048, "c": 0.048}, "volume_above_measured_percent": 2.9, "vCPU_hours": 0.2, "longest_run": "Our DFT code, RPBE relaxation (8 atoms, 420 k-points, 6 steps): 28 s on 4 vCPUs (Intel Xeon)"}], "GGAs with dispersion forces": [{"method": "BEEF-vdW", "program": "VASP 6.6.1", "values": {"volume": 12.58, "a": 4.276, "b": 5.144, "c": 4.577}, "minus_measured": {"volume": 0.26, "a": 0.026, "b": 0.034, "c": 0.037}, "volume_above_measured_percent": 2.1}, {"method": "optB86b-vdW", "program": "VASP 6.6.1", "values": {"volume": 12.13, "a": 4.226, "b": 5.079, "c": 4.523}, "minus_measured": {"volume": -0.19, "a": -0.024, "b": -0.031, "c": -0.017}, "volume_above_measured_percent": -1.5}, {"method": "optB88-vdW", "program": "VASP 6.6.1", "values": {"volume": 12.35, "a": 4.253, "b": 5.108, "c": 4.548}, "minus_measured": {"volume": 0.03, "a": 0.003, "b": -0.002, "c": 0.008}, "volume_above_measured_percent": 0.2}, {"method": "PBE+D3", "program": "our DFT code", "values": {"volume": 11.98, "a": 4.205, "b": 5.06, "c": 4.504}, "minus_measured": {"volume": -0.34, "a": -0.045, "b": -0.05, "c": -0.036}, "volume_above_measured_percent": -2.8, "vCPU_hours": 0.12, "longest_run": "Our DFT code, PBE+D3 single point with band energies (8 atoms, 490 k-points, bands at 360 k-points): 39 s on 4 vCPUs (Intel Xeon)"}, {"method": "rev-vdW-DF2", "program": "VASP 6.6.1", "values": {"volume": 12.18, "a": 4.231, "b": 5.085, "c": 4.528}, "minus_measured": {"volume": -0.14, "a": -0.019, "b": -0.025, "c": -0.012}, "volume_above_measured_percent": -1.2}, {"method": "revPBE+D3", "program": "our DFT code", "values": {"volume": 11.79, "a": 4.182, "b": 5.035, "c": 4.481}, "minus_measured": {"volume": -0.53, "a": -0.068, "b": -0.075, "c": -0.059}, "volume_above_measured_percent": -4.3, "vCPU_hours": 0.16, "longest_run": "Our DFT code, revPBE+D3 single point with band energies (8 atoms, 490 k-points, bands at 380 k-points): 38 s on 4 vCPUs (Intel Xeon)"}, {"method": "rVV10", "program": "VASP 6.6.1", "values": {"volume": 12.63, "a": 4.276, "b": 5.151, "c": 4.586}, "minus_measured": {"volume": 0.31, "a": 0.026, "b": 0.041, "c": 0.046}, "volume_above_measured_percent": 2.4}, {"method": "vdW-DF-cx", "program": "VASP 6.6.1", "values": {"volume": 11.98, "a": 4.206, "b": 5.057, "c": 4.504}, "minus_measured": {"volume": -0.34, "a": -0.044, "b": -0.053, "c": -0.036}, "volume_above_measured_percent": -2.8}, {"method": "vdW-DF2", "program": "VASP 6.6.1", "values": {"volume": 13.32, "a": 4.365, "b": 5.239, "c": 4.658}, "minus_measured": {"volume": 1.0, "a": 0.115, "b": 0.129, "c": 0.118}, "volume_above_measured_percent": 8.0}, {"method": "vdW-DF3-opt2", "program": "VASP 6.6.1", "values": {"volume": 12.14, "a": 4.226, "b": 5.079, "c": 4.523}, "minus_measured": {"volume": -0.18, "a": -0.024, "b": -0.031, "c": -0.017}, "volume_above_measured_percent": -1.5}], "meta-GGAs": [{"method": "LAK", "program": "VASP 6.6.1", "values": {"volume": 12.63, "a": 4.283, "b": 5.143, "c": 4.586}, "minus_measured": {"volume": 0.31, "a": 0.033, "b": 0.033, "c": 0.046}, "volume_above_measured_percent": 2.5}, {"method": "MS2", "program": "VASP 6.6.1", "values": {"volume": 11.93, "a": 4.196, "b": 5.048, "c": 4.506}, "minus_measured": {"volume": -0.39, "a": -0.054, "b": -0.062, "c": -0.034}, "volume_above_measured_percent": -3.2}, {"method": "OFR2", "program": "VASP 6.6.1", "values": {"volume": 11.95, "a": 4.201, "b": 5.054, "c": 4.501}, "minus_measured": {"volume": -0.37, "a": -0.049, "b": -0.056, "c": -0.039}, "volume_above_measured_percent": -3.1}, {"method": "revTPSS", "program": "VASP 6.6.1", "values": {"volume": 11.9, "a": 4.191, "b": 5.048, "c": 4.5}, "minus_measured": {"volume": -0.42, "a": -0.059, "b": -0.062, "c": -0.04}, "volume_above_measured_percent": -3.5}, {"method": "r²SCAN", "program": "our DFT code", "values": {"volume": 12.04, "a": 4.216, "b": 5.062, "c": 4.512}, "minus_measured": {"volume": -0.28, "a": -0.034, "b": -0.048, "c": -0.028}, "volume_above_measured_percent": -2.3, "vCPU_hours": 0.46, "longest_run": "Our DFT code, r²SCAN single point (8 atoms, 896 k-points): 28 s on 4 vCPUs (Intel Xeon)"}, {"method": "r²SCAN", "program": "VASP 6.6.1", "values": {"volume": 12.03, "a": 4.213, "b": 5.062, "c": 4.511}, "minus_measured": {"volume": -0.29, "a": -0.037, "b": -0.048, "c": -0.029}, "volume_above_measured_percent": -2.4}, {"method": "r²SCAN", "program": "ABINIT 10.8.3", "values": {"volume": 12.08, "a": 4.222, "b": 5.068, "c": 4.516}, "minus_measured": {"volume": -0.24, "a": -0.028, "b": -0.042, "c": -0.024}, "volume_above_measured_percent": -2.0}, {"method": "r²SCAN+D3", "program": "our DFT code", "values": {"volume": 11.86, "a": 4.194, "b": 5.037, "c": 4.49}, "minus_measured": {"volume": -0.46, "a": -0.056, "b": -0.073, "c": -0.05}, "volume_above_measured_percent": -3.8, "vCPU_hours": 0.47, "longest_run": "Our DFT code, r²SCAN+D3 single point (8 atoms, 336 k-points, spin-polarised, light settings): 51 s on 4 vCPUs (Intel Xeon)"}, {"method": "r²SCAN+D4", "program": "our DFT code", "values": {"volume": 11.95, "a": 4.206, "b": 5.051, "c": 4.502}, "minus_measured": {"volume": -0.37, "a": -0.044, "b": -0.059, "c": -0.038}, "volume_above_measured_percent": -3.0, "vCPU_hours": 0.45, "longest_run": "Our DFT code, r²SCAN+D4 single point (8 atoms, 896 k-points): 34 s on 4 vCPUs (Intel Xeon)"}, {"method": "r²SCAN+rVV10", "program": "our DFT code", "values": {"volume": 11.93, "a": 4.202, "b": 5.048, "c": 4.499}, "minus_measured": {"volume": -0.39, "a": -0.048, "b": -0.062, "c": -0.041}, "volume_above_measured_percent": -3.2, "vCPU_hours": 0.61, "longest_run": "Our DFT code, r²SCAN+rVV10 single point (8 atoms, 896 k-points): 34 s on 4 vCPUs (Intel Xeon)"}, {"method": "r²SCAN-L", "program": "VASP 6.6.1", "values": {"volume": 12.25, "a": 4.236, "b": 5.099, "c": 4.537}, "minus_measured": {"volume": -0.07, "a": -0.014, "b": -0.011, "c": -0.003}, "volume_above_measured_percent": -0.6}], "hybrid functionals": [{"method": "B3LYP", "program": "our DFT code", "values": {"volume": 12.43, "a": 4.284, "b": 5.093, "c": 4.557}, "minus_measured": {"volume": 0.11, "a": 0.034, "b": -0.017, "c": 0.017}, "volume_above_measured_percent": 0.9, "vCPU_hours": 3.5, "longest_run": "Our DFT code, B3LYP relaxation (8 atoms, 128 k-points, 5 steps): 4.0 min on 16 vCPUs (Intel Xeon)"}, {"method": "HSE06", "program": "our DFT code", "values": {"volume": 11.94, "a": 4.221, "b": 5.028, "c": 4.5}, "minus_measured": {"volume": -0.38, "a": -0.029, "b": -0.082, "c": -0.04}, "volume_above_measured_percent": -3.1, "vCPU_hours": 2.6, "longest_run": "Our DFT code, HSE06 single point (8 atoms, 128 k-points, spin-polarised): 3.4 min on 16 vCPUs (Intel Xeon)"}, {"method": "HSE06+D3", "program": "our DFT code", "values": {"volume": 11.44, "a": 4.158, "b": 4.959, "c": 4.439}, "minus_measured": {"volume": -0.88, "a": -0.092, "b": -0.151, "c": -0.101}, "volume_above_measured_percent": -7.2, "vCPU_hours": 2.3, "longest_run": "Our DFT code, HSE06+D3 relaxation (8 atoms, 128 k-points, 5 steps): 2.7 min on 16 vCPUs (AMD EPYC)"}, {"method": "HSEsol", "program": "our DFT code", "values": {"volume": 11.62, "a": 4.182, "b": 4.983, "c": 4.462}, "minus_measured": {"volume": -0.7, "a": -0.068, "b": -0.127, "c": -0.078}, "volume_above_measured_percent": -5.7, "vCPU_hours": 2.2, "longest_run": "Our DFT code, HSEsol relaxation (8 atoms, 128 k-points, 5 steps): 2.8 min on 16 vCPUs (AMD EPYC)"}, {"method": "PBE0", "program": "our DFT code", "values": {"volume": 11.93, "a": 4.219, "b": 5.025, "c": 4.502}, "minus_measured": {"volume": -0.39, "a": -0.031, "b": -0.085, "c": -0.038}, "volume_above_measured_percent": -3.2, "vCPU_hours": 3.1, "longest_run": "Our DFT code, PBE0 single point (8 atoms, 128 k-points, spin-polarised): 3.4 min on 16 vCPUs (AMD EPYC)"}, {"method": "r²SCAN0", "program": "our DFT code", "values": {"volume": 11.73, "a": 4.198, "b": 4.997, "c": 4.474}, "minus_measured": {"volume": -0.59, "a": -0.052, "b": -0.113, "c": -0.066}, "volume_above_measured_percent": -4.8, "vCPU_hours": 7.0, "longest_run": "Our DFT code, r²SCAN0 single point (8 atoms, 128 k-points, spin-polarised): 9.9 min on 16 vCPUs (Intel Xeon)"}, {"method": "r²SCANh", "program": "our DFT code", "values": {"volume": 11.9, "a": 4.203, "b": 5.038, "c": 4.498}, "minus_measured": {"volume": -0.42, "a": -0.047, "b": -0.072, "c": -0.042}, "volume_above_measured_percent": -3.4, "vCPU_hours": 6.8, "longest_run": "Our DFT code, r²SCANh single point (8 atoms, 128 k-points, spin-polarised): 14 min on 16 vCPUs (AMD EPYC)"}]}, "without_a_value": [{"methods": ["PBE+U in our DFT code"], "why": "Our set-up doesn't run it: PBE+U's Hubbard U and elements' energies were fitted to oxides, and don't hold in an alloy."}, {"methods": ["SCAN in VASP"], "why": "Our set-up doesn't run it."}]}